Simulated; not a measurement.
{"formula": "ZnGeP2", "space_group": "I-42d", "property": "cell", "units": {"volume": "Å³ per atom", "a": "Å", "c": "Å"}, "notes": ["The measured volume is a single paper's, mostly at room temperature, and other papers' can differ from it by 1 or 2%.", "A calculated cell leaves out zero-point and thermal expansion, unless its method names them.", "The starting structure is a measured one from the Crystallography Open Database, with 8 atoms in the primitive cell.", "A method without structure_from relaxed the crystal itself. Its time sums all of its runs on this crystal, with any search of magnetic orders. A method with structure_from starts from that ground state, whose runs its time leaves out, and so does one with relaxed_again_from, which then relaxes the crystal by its own method. Runs on elements and free atoms, which many crystals share, are mostly left out too. Machines differ, so like runs' times can differ severalfold. K-points are counted before symmetry."], "measured": [{"quantity": "volume", "value": 20.05, "conditions": "at an unlisted temperature", "source": "Pfister, Acta Crystallographica 11, 221, 1958; COD 2310649"}, {"quantity": "a", "value": 5.46, "conditions": "at an unlisted temperature", "source": "Pfister, Acta Crystallographica 11, 221, 1958; COD 2310649"}, {"quantity": "c", "value": 10.76, "conditions": "at an unlisted temperature", "source": "Pfister, Acta Crystallographica 11, 221, 1958; COD 2310649"}], "calculated": {"the local density approximation": [{"method": "LDA", "program": "our DFT code", "values": {"volume": 19.17, "a": 5.373, "c": 10.626}, "minus_measured": {"volume": -0.88, "a": -0.087, "c": -0.134}, "volume_above_measured_percent": -4.4, "vCPU_hours": 0.063, "longest_run": "Our DFT code, LDA single point (8 atoms, 75 k-points, spin-polarised): 18 s on 4 vCPUs (Intel Xeon)"}], "GGAs": [{"method": "AM05", "program": "VASP 6.6.1", "values": {"volume": 19.78, "a": 5.433, "c": 10.718}, "minus_measured": {"volume": -0.27, "a": -0.027, "c": -0.042}, "volume_above_measured_percent": -1.4}, {"method": "BLYP", "program": "our DFT code", "values": {"volume": 21.67, "a": 5.601, "c": 11.053}, "minus_measured": {"volume": 1.62, "a": 0.141, "c": 0.293}, "volume_above_measured_percent": 8.1, "vCPU_hours": 0.074, "longest_run": "Our DFT code, BLYP single point with band energies (8 atoms, 147 k-points, bands at 90 k-points): 16 s on 4 vCPUs (Intel Xeon)"}, {"method": "PBE", "program": "VASP 6.6.1", "values": {"volume": 20.51, "a": 5.502, "c": 10.843}, "minus_measured": {"volume": 0.46, "a": 0.042, "c": 0.083}, "volume_above_measured_percent": 2.3}, {"method": "PBE", "program": "our DFT code", "values": {"volume": 20.5, "a": 5.5, "c": 10.842}, "minus_measured": {"volume": 0.45, "a": 0.04, "c": 0.082}, "volume_above_measured_percent": 2.2, "vCPU_hours": 0.056, "longest_run": "Our DFT code, PBE relaxation (8 atoms, 75 k-points, 5 steps): 12 s on 4 vCPUs (Intel Xeon)"}, {"method": "PBEsol", "program": "our DFT code", "values": {"volume": 19.69, "a": 5.425, "c": 10.707}, "minus_measured": {"volume": -0.36, "a": -0.035, "c": -0.053}, "volume_above_measured_percent": -1.8, "vCPU_hours": 0.07, "longest_run": "Our DFT code, PBEsol single point with band energies (8 atoms, 75 k-points, bands at 62 k-points): 22 s on 4 vCPUs (Intel Xeon)"}, {"method": "PBEsol", "program": "VASP 6.6.1", "values": {"volume": 19.69, "a": 5.425, "c": 10.701}, "minus_measured": {"volume": -0.36, "a": -0.035, "c": -0.059}, "volume_above_measured_percent": -1.8}, {"method": "revPBE", "program": "our DFT code", "values": {"volume": 20.92, "a": 5.539, "c": 10.909}, "minus_measured": {"volume": 0.87, "a": 0.079, "c": 0.149}, "volume_above_measured_percent": 4.3, "vCPU_hours": 0.1, "longest_run": "Our DFT code, revPBE relaxation (8 atoms, 75 k-points, 5 steps): 37 s on 4 vCPUs (Intel Xeon)"}, {"method": "RPBE", "program": "our DFT code", "values": {"volume": 21.08, "a": 5.554, "c": 10.935}, "minus_measured": {"volume": 1.03, "a": 0.094, "c": 0.175}, "volume_above_measured_percent": 5.2, "vCPU_hours": 0.053, "longest_run": "Our DFT code, RPBE single point with band energies (8 atoms, 75 k-points, bands at 25 k-points): 17 s on 4 vCPUs (Intel Xeon)"}, {"method": "PBEsol, at 300 K with vibrations, on the crystal relaxed again in that", "program": "Our DFT code; the learned potential PET-OMAD; the learned potential PET-MAD; the learned potential PET-OMat", "relaxed_again_from": "r²SCAN", "calculation": "quasi-harmonic phonons", "notes": ["Learned potentials only chose its wavevectors and screened its stability."], "values": {"volume": 19.84}, "details": {"volume": "and 19.69 without them"}, "minus_measured": {"volume": -0.21}, "vCPU_hours": 23, "longest_run": "Our DFT code, PBEsol single point (32 atoms, 45 k-points, 525 eV cutoff): 2.4 min on 16 vCPUs (Intel Xeon)"}], "GGAs with dispersion forces": [{"method": "BEEF-vdW", "program": "VASP 6.6.1", "values": {"volume": 20.73, "a": 5.524, "c": 10.874}, "minus_measured": {"volume": 0.68, "a": 0.064, "c": 0.114}, "volume_above_measured_percent": 3.4}, {"method": "optB86b-vdW", "program": "VASP 6.6.1", "values": {"volume": 20.11, "a": 5.466, "c": 10.772}, "minus_measured": {"volume": 0.06, "a": 0.006, "c": 0.012}, "volume_above_measured_percent": 0.3}, {"method": "optB88-vdW", "program": "VASP 6.6.1", "values": {"volume": 20.46, "a": 5.497, "c": 10.835}, "minus_measured": {"volume": 0.41, "a": 0.037, "c": 0.075}, "volume_above_measured_percent": 2.1}, {"method": "PBE+D3", "program": "our DFT code", "values": {"volume": 19.75, "a": 5.431, "c": 10.711}, "minus_measured": {"volume": -0.3, "a": -0.029, "c": -0.049}, "volume_above_measured_percent": -1.5, "vCPU_hours": 0.048, "longest_run": "Our DFT code, PBE+D3 relaxation (8 atoms, 75 k-points, 4 steps): 11 s on 4 vCPUs (Intel Xeon)"}, {"method": "rev-vdW-DF2", "program": "VASP 6.6.1", "values": {"volume": 20.19, "a": 5.472, "c": 10.786}, "minus_measured": {"volume": 0.14, "a": 0.012, "c": 0.026}, "volume_above_measured_percent": 0.7}, {"method": "revPBE+D3", "program": "our DFT code", "values": {"volume": 19.4, "a": 5.401, "c": 10.64}, "minus_measured": {"volume": -0.65, "a": -0.059, "c": -0.12}, "volume_above_measured_percent": -3.2, "vCPU_hours": 0.099, "longest_run": "Our DFT code, revPBE+D3 single point with band energies (8 atoms, 75 k-points, bands at 62 k-points): 31 s on 4 vCPUs (Intel Xeon)"}, {"method": "rVV10", "program": "VASP 6.6.1", "values": {"volume": 20.8, "a": 5.525, "c": 10.902}, "minus_measured": {"volume": 0.75, "a": 0.065, "c": 0.142}, "volume_above_measured_percent": 3.8}, {"method": "vdW-DF-cx", "program": "VASP 6.6.1", "values": {"volume": 19.84, "a": 5.441, "c": 10.725}, "minus_measured": {"volume": -0.21, "a": -0.019, "c": -0.035}, "volume_above_measured_percent": -1.0}, {"method": "vdW-DF2", "program": "VASP 6.6.1", "values": {"volume": 22.15, "a": 5.643, "c": 11.132}, "minus_measured": {"volume": 2.1, "a": 0.183, "c": 0.372}, "volume_above_measured_percent": 10.5}, {"method": "vdW-DF3-opt2", "program": "VASP 6.6.1", "values": {"volume": 20.1, "a": 5.464, "c": 10.772}, "minus_measured": {"volume": 0.05, "a": 0.004, "c": 0.012}, "volume_above_measured_percent": 0.3}], "meta-GGAs": [{"method": "LAK", "program": "VASP 6.6.1", "values": {"volume": 20.72, "a": 5.525, "c": 10.861}, "minus_measured": {"volume": 0.67, "a": 0.065, "c": 0.101}, "volume_above_measured_percent": 3.4}, {"method": "MS2", "program": "VASP 6.6.1", "values": {"volume": 19.74, "a": 5.433, "c": 10.696}, "minus_measured": {"volume": -0.31, "a": -0.027, "c": -0.064}, "volume_above_measured_percent": -1.6}, {"method": "OFR2", "program": "VASP 6.6.1", "values": {"volume": 19.68, "a": 5.426, "c": 10.695}, "minus_measured": {"volume": -0.37, "a": -0.034, "c": -0.065}, "volume_above_measured_percent": -1.8}, {"method": "revTPSS", "program": "VASP 6.6.1", "values": {"volume": 19.97, "a": 5.455, "c": 10.736}, "minus_measured": {"volume": -0.08, "a": -0.005, "c": -0.024}, "volume_above_measured_percent": -0.4}, {"method": "r²SCAN", "program": "our DFT code", "values": {"volume": 19.89, "a": 5.447, "c": 10.73}, "minus_measured": {"volume": -0.16, "a": -0.013, "c": -0.03}, "volume_above_measured_percent": -0.8, "vCPU_hours": 0.062, "longest_run": "Our DFT code, r²SCAN single point (8 atoms, 75 k-points, spin-polarised): 15 s on 4 vCPUs (Intel Xeon)"}, {"method": "r²SCAN", "program": "VASP 6.6.1", "values": {"volume": 19.92, "a": 5.449, "c": 10.731}, "minus_measured": {"volume": -0.13, "a": -0.011, "c": -0.029}, "volume_above_measured_percent": -0.7}, {"method": "r²SCAN", "program": "ABINIT 10.8.3", "values": {"volume": 19.93, "a": 5.45, "c": 10.734}, "minus_measured": {"volume": -0.12, "a": -0.01, "c": -0.026}, "volume_above_measured_percent": -0.6}, {"method": "r²SCAN+D3", "program": "our DFT code", "values": {"volume": 19.59, "a": 5.419, "c": 10.676}, "minus_measured": {"volume": -0.46, "a": -0.041, "c": -0.084}, "volume_above_measured_percent": -2.3, "vCPU_hours": 0.11, "longest_run": "Our DFT code, r²SCAN+D3 single point (8 atoms, 245 k-points): 34 s on 4 vCPUs (Intel Xeon)"}, {"method": "r²SCAN+D4", "program": "our DFT code", "values": {"volume": 19.68, "a": 5.427, "c": 10.691}, "minus_measured": {"volume": -0.37, "a": -0.033, "c": -0.069}, "volume_above_measured_percent": -1.9, "vCPU_hours": 0.078, "longest_run": "Our DFT code, r²SCAN+D4 single point with band energies (8 atoms, 75 k-points, bands at 21 k-points): 18 s on 4 vCPUs (Intel Xeon)"}, {"method": "r²SCAN+rVV10", "program": "our DFT code", "values": {"volume": 19.71, "a": 5.429, "c": 10.697}, "minus_measured": {"volume": -0.34, "a": -0.031, "c": -0.063}, "volume_above_measured_percent": -1.7, "vCPU_hours": 0.23, "longest_run": "Our DFT code, r²SCAN+rVV10 relaxation (8 atoms, 75 k-points, 4 steps): 88 s on 4 vCPUs (Intel Xeon)"}, {"method": "r²SCAN-L", "program": "VASP 6.6.1", "values": {"volume": 19.99, "a": 5.457, "c": 10.743}, "minus_measured": {"volume": -0.06, "a": -0.003, "c": -0.017}, "volume_above_measured_percent": -0.3}, {"method": "SCAN", "program": "VASP 6.6.1", "values": {"volume": 19.76, "a": 5.433, "c": 10.713}, "minus_measured": {"volume": -0.29, "a": -0.027, "c": -0.047}, "volume_above_measured_percent": -1.4}, {"method": "r²SCAN, at 300 K with vibrations", "program": "Our DFT code; the learned potential PET-OMAD; the learned potential PET-MAD; the learned potential PET-OMat", "structure_from": "r²SCAN", "calculation": "quasi-harmonic phonons", "notes": ["Learned potentials only chose its wavevectors and screened its stability."], "values": {"volume": 20.05}, "details": {"volume": "and 19.89 without them"}, "minus_measured": {"volume": 0.0}, "vCPU_hours": 11, "longest_run": "Our DFT code, r²SCAN single point (32 atoms, 48 k-points): 2.8 min on 16 vCPUs (Intel Xeon)"}], "hybrid functionals": [{"method": "B3LYP", "program": "our DFT code", "values": {"volume": 20.95, "a": 5.545, "c": 10.902}, "minus_measured": {"volume": 0.9, "a": 0.085, "c": 0.142}, "volume_above_measured_percent": 4.5, "vCPU_hours": 0.5, "longest_run": "Our DFT code, B3LYP relaxation (8 atoms, 32 k-points, 5 steps): 56 s on 16 vCPUs (Intel Xeon)"}, {"method": "HSE06", "program": "our DFT code", "values": {"volume": 20.11, "a": 5.475, "c": 10.736}, "minus_measured": {"volume": 0.06, "a": 0.015, "c": -0.024}, "volume_above_measured_percent": 0.3, "vCPU_hours": 1.3, "longest_run": "Our DFT code, HSE06 single point with band energies (8 atoms, 5×5×5 k-mesh, bands at 4 k-points): 3.7 min on 16 vCPUs (Intel Xeon)"}, {"method": "HSE06", "program": "VASP 6.6.1", "values": {"volume": 20.1, "a": 5.469, "c": 10.752}, "minus_measured": {"volume": 0.05, "a": 0.009, "c": -0.008}, "volume_above_measured_percent": 0.3}, {"method": "HSE06+D3", "program": "our DFT code", "values": {"volume": 19.38, "a": 5.406, "c": 10.609}, "minus_measured": {"volume": -0.67, "a": -0.054, "c": -0.151}, "volume_above_measured_percent": -3.3, "vCPU_hours": 1.5, "longest_run": "Our DFT code, HSE06 single point with band energies (8 atoms, 5×5×5 k-mesh, bands at 3 k-points): 3.8 min on 16 vCPUs (Intel Xeon)"}, {"method": "HSEsol", "program": "our DFT code", "values": {"volume": 19.59, "a": 5.424, "c": 10.655}, "minus_measured": {"volume": -0.46, "a": -0.036, "c": -0.105}, "volume_above_measured_percent": -2.3, "vCPU_hours": 1.0, "longest_run": "Our DFT code, HSEsol single point with band energies (8 atoms, 5×5×5 k-mesh, bands at 3 k-points): 2.5 min on 16 vCPUs (Intel Xeon)"}, {"method": "PBE0", "program": "our DFT code", "values": {"volume": 20.06, "a": 5.47, "c": 10.725}, "minus_measured": {"volume": 0.01, "a": 0.01, "c": -0.035}, "volume_above_measured_percent": 0.1, "vCPU_hours": 1.7, "longest_run": "Our DFT code, PBE0 relaxation (8 atoms, 32 k-points, 4 steps): 4.8 min on 16 vCPUs (Intel Xeon)"}, {"method": "r²SCAN0", "program": "our DFT code", "values": {"volume": 19.77, "a": 5.444, "c": 10.674}, "minus_measured": {"volume": -0.28, "a": -0.016, "c": -0.086}, "volume_above_measured_percent": -1.4, "vCPU_hours": 1.4, "longest_run": "Our DFT code, r²SCAN0 relaxation (8 atoms, 32 k-points, 4 steps): 2.3 min on 16 vCPUs (Intel Xeon)"}, {"method": "r²SCANh", "program": "our DFT code", "values": {"volume": 19.84, "a": 5.446, "c": 10.705}, "minus_measured": {"volume": -0.21, "a": -0.014, "c": -0.055}, "volume_above_measured_percent": -1.0, "vCPU_hours": 0.55, "longest_run": "Our DFT code, r²SCANh relaxation (8 atoms, 32 k-points, 4 steps): 45 s on 16 vCPUs (Intel Xeon)"}], "quantum Monte Carlo and coupled clusters": [{"method": "AFQMC", "program": "Our DFT code; VASP 6.6.1", "structure_from": "r²SCAN", "calculation": "AFQMC on the volume", "qualified_as": {"volume": "in a supercell of 8 atoms, carried to the infinite crystal by the RPA"}, "uncertainty_of_the_calculation": {"volume": 0.21}, "notes": ["Our DFT code calculated the energy by auxiliary-field quantum Monte Carlo (AFQMC) at 18.00, 19.89 and 21.99 Å³ per atom, in a supercell of 8 atoms at one k-point, with a basis made from PBEsol's orbitals. VASP carried it to the infinite crystal by the random-phase approximation (RPA) on Hartree–Fock orbitals. The cell's shape changes as it does under a slight pressure in r²SCAN. At each volume, r²SCAN relaxed the atoms."], "values": {"volume": 19.94}, "minus_measured": {"volume": -0.11}}]}}